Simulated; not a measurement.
{"formula": "NiWO4", "space_group": "P2/c", "property": "cell", "units": {"volume": "Å³ per atom", "a": "Å", "b": "Å", "c": "Å", "β": "degrees"}, "notes": ["The measured volume is a single paper's, mostly at room temperature, and other papers' can differ from it by 1 or 2%.", "A calculated cell leaves out zero-point and thermal expansion, unless its method names them.", "The starting structure is a measured one from the Crystallography Open Database, with 12 atoms in the primitive cell.", "The ground states with a U are in r²SCAN+U (U = 2.4 eV on Ni and 3 eV on W) and PBE+U (U = 6.2 eV on Ni and 6.2 eV on W).", "Each ground state has the lowest of a few collinear magnetic orders, which needn't be the real crystal's.", "The measured cell has been carried to the calculated one's setting, which needn't be its paper's.", "A method without structure_from relaxed the crystal itself. Its time sums all of its runs on this crystal, with any search of magnetic orders. A method with structure_from starts from that ground state, whose runs its time leaves out, and so does one with relaxed_again_from, which then relaxes the crystal by its own method. Runs on elements and free atoms, which many crystals share, are mostly left out too. Machines differ, so like runs' times can differ severalfold. K-points are counted before symmetry."], "measured": [{"quantity": "volume", "value": 10.65, "conditions": "at an unlisted temperature", "source": "Weitzel, Zeitschrift für Kristallographie 144, 238, 1976; COD 8103678"}, {"quantity": "a", "value": 4.599, "conditions": "at an unlisted temperature", "source": "Weitzel, Zeitschrift für Kristallographie 144, 238, 1976; COD 8103678"}, {"quantity": "b", "value": 5.661, "conditions": "at an unlisted temperature", "source": "Weitzel, Zeitschrift für Kristallographie 144, 238, 1976; COD 8103678"}, {"quantity": "c", "value": 4.907, "conditions": "at an unlisted temperature", "source": "Weitzel, Zeitschrift für Kristallographie 144, 238, 1976; COD 8103678"}, {"quantity": "β", "value": 90.03, "conditions": "at an unlisted temperature", "source": "Weitzel, Zeitschrift für Kristallographie 144, 238, 1976; COD 8103678"}], "calculated": {"learned potentials": [{"method": "PET-OMATPES (a learned potential that was trained on r²SCAN), at its own relaxed structure and not DFT's", "program": "UPET 0.3.1; MACE 0.3.16; ASE 3.30", "calculation": "a look by learned potentials", "values": {"volume": 10.62}, "minus_measured": {"volume": -0.03}, "vCPU_hours": 2.3, "longest_run": "The learned potentials MACE-MPA-0, PET-MAD, PET-OMat and PET-OMATPES, relaxation in each (196 atoms): 4.3 min on 16 vCPUs (AMD EPYC)"}], "the local density approximation": [{"method": "LDA", "program": "our DFT code", "values": {"volume": 9.96, "a": 4.45, "b": 5.541, "c": 4.848, "β": 89.83}, "minus_measured": {"volume": -0.69, "a": -0.149, "b": -0.12, "c": -0.059, "β": -0.2}, "volume_above_measured_percent": -6.4, "magnetic_order": "antiferromagnetic", "vCPU_hours": 2.3, "longest_run": "Our DFT code, LDA relaxation (24 atoms, 72 k-points, spin-polarised, 6 steps): 91 s on 16 vCPUs (Intel Xeon)"}], "GGAs": [{"method": "AM05", "program": "VASP 6.6.1", "values": {"volume": 10.39, "a": 4.534, "b": 5.619, "c": 4.893, "β": 90}, "minus_measured": {"volume": -0.26, "a": -0.065, "b": -0.042, "c": -0.014, "β": -0.03}, "volume_above_measured_percent": -2.4, "magnetic_order": "antiferromagnetic"}, {"method": "BLYP", "program": "our DFT code", "values": {"volume": 11.27, "a": 4.667, "b": 5.785, "c": 5.008, "β": 90.18}, "minus_measured": {"volume": 0.62, "a": 0.068, "b": 0.124, "c": 0.101, "β": 0.15}, "volume_above_measured_percent": 5.8, "magnetic_order": "antiferromagnetic", "vCPU_hours": 1.4, "longest_run": "Our DFT code, BLYP relaxation (12 atoms, 144 k-points, spin-polarised, 10 steps): 2.2 min on 16 vCPUs (Intel Xeon)"}, {"method": "PBE", "program": "VASP 6.6.1", "values": {"volume": 10.89, "a": 4.616, "b": 5.713, "c": 4.955, "β": 90.06}, "minus_measured": {"volume": 0.24, "a": 0.017, "b": 0.052, "c": 0.048, "β": 0.03}, "volume_above_measured_percent": 2.3, "magnetic_order": "antiferromagnetic"}, {"method": "PBE", "program": "our DFT code", "values": {"volume": 10.87, "a": 4.613, "b": 5.713, "c": 4.951, "β": 90.04}, "minus_measured": {"volume": 0.22, "a": 0.014, "b": 0.052, "c": 0.044, "β": 0.01}, "volume_above_measured_percent": 2.1, "magnetic_order": "antiferromagnetic", "vCPU_hours": 1.2, "longest_run": "Our DFT code, PBE relaxation (12 atoms, 144 k-points, spin-polarised, 8 steps): 53 s on 16 vCPUs (Intel Xeon)"}, {"method": "PBEsol", "program": "our DFT code", "values": {"volume": 10.35, "a": 4.524, "b": 5.616, "c": 4.888, "β": 89.87}, "minus_measured": {"volume": -0.3, "a": -0.075, "b": -0.045, "c": -0.019, "β": -0.16}, "volume_above_measured_percent": -2.8, "magnetic_order": "antiferromagnetic", "vCPU_hours": 2.2, "longest_run": "Our DFT code, PBEsol relaxation (24 atoms, 72 k-points, spin-polarised, 7 steps): 2.0 min on 16 vCPUs (Intel Xeon)"}, {"method": "PBEsol", "program": "VASP 6.6.1", "values": {"volume": 10.37, "a": 4.528, "b": 5.619, "c": 4.892, "β": 89.88}, "minus_measured": {"volume": -0.28, "a": -0.071, "b": -0.042, "c": -0.015, "β": -0.15}, "volume_above_measured_percent": -2.6, "magnetic_order": "antiferromagnetic"}, {"method": "revPBE", "program": "our DFT code", "values": {"volume": 11.15, "a": 4.663, "b": 5.763, "c": 4.979, "β": 90.17}, "minus_measured": {"volume": 0.5, "a": 0.064, "b": 0.102, "c": 0.072, "β": 0.14}, "volume_above_measured_percent": 4.7, "magnetic_order": "antiferromagnetic", "vCPU_hours": 1.2, "longest_run": "Our DFT code, revPBE single point with band energies (24 atoms, 150 k-points, bands at 45 k-points, spin-polarised): 44 s on 16 vCPUs (Intel Xeon)"}, {"method": "RPBE", "program": "our DFT code", "values": {"volume": 11.25, "a": 4.679, "b": 5.784, "c": 4.989, "β": 90.2}, "minus_measured": {"volume": 0.6, "a": 0.08, "b": 0.123, "c": 0.082, "β": 0.17}, "volume_above_measured_percent": 5.7, "magnetic_order": "antiferromagnetic", "vCPU_hours": 1.2, "longest_run": "Our DFT code, RPBE single point (12 atoms, 300 k-points, spin-polarised): 44 s on 4 vCPUs (Intel Xeon)"}], "GGAs with dispersion forces": [{"method": "BEEF-vdW", "program": "VASP 6.6.1", "values": {"volume": 11.07, "a": 4.645, "b": 5.757, "c": 4.969, "β": 89.98}, "minus_measured": {"volume": 0.42, "a": 0.046, "b": 0.096, "c": 0.062, "β": -0.05}, "volume_above_measured_percent": 4.0, "magnetic_order": "antiferromagnetic"}, {"method": "optB86b-vdW", "program": "VASP 6.6.1", "values": {"volume": 10.56, "a": 4.551, "b": 5.66, "c": 4.92, "β": 89.85}, "minus_measured": {"volume": -0.09, "a": -0.048, "b": -0.001, "c": 0.013, "β": -0.18}, "volume_above_measured_percent": -0.8, "magnetic_order": "antiferromagnetic"}, {"method": "optB88-vdW", "program": "VASP 6.6.1", "values": {"volume": 10.72, "a": 4.575, "b": 5.687, "c": 4.942, "β": 89.9}, "minus_measured": {"volume": 0.07, "a": -0.024, "b": 0.026, "c": 0.035, "β": -0.13}, "volume_above_measured_percent": 0.6, "magnetic_order": "antiferromagnetic"}, {"method": "PBE+D3", "program": "our DFT code", "values": {"volume": 10.63, "a": 4.568, "b": 5.674, "c": 4.922, "β": 89.86}, "minus_measured": {"volume": -0.02, "a": -0.031, "b": 0.013, "c": 0.015, "β": -0.17}, "volume_above_measured_percent": -0.1, "magnetic_order": "antiferromagnetic", "vCPU_hours": 1.4, "longest_run": "Our DFT code, PBE+D3 relaxation (12 atoms, 144 k-points, spin-polarised, 7 steps): 63 s on 16 vCPUs (Intel Xeon)"}, {"method": "rev-vdW-DF2", "program": "VASP 6.6.1", "values": {"volume": 10.6, "a": 4.558, "b": 5.667, "c": 4.926, "β": 89.89}, "minus_measured": {"volume": -0.05, "a": -0.041, "b": 0.006, "c": 0.019, "β": -0.14}, "volume_above_measured_percent": -0.4, "magnetic_order": "antiferromagnetic"}, {"method": "revPBE+D3", "program": "our DFT code", "caution": "Some of these results are doubtful; see the notes after them.", "values": {"volume": 10.71, "a": 4.579, "b": 5.693, "c": 4.931, "β": 89.83}, "minus_measured": {"volume": 0.06, "a": -0.02, "b": 0.032, "c": 0.024, "β": -0.2}, "volume_above_measured_percent": 0.6, "magnetic_order": "antiferromagnetic", "vCPU_hours": 1.6, "longest_run": "Our DFT code, revPBE+D3 single point with band energies (24 atoms, 150 k-points, bands at 41 k-points, spin-polarised): 76 s on 16 vCPUs (Intel Xeon)", "notes_on_the_results": {"notes": ["D3's coefficients change steeply with this crystal's size, which may have given it a false cell, energy, modulus or magnetic order."]}}, {"method": "rVV10", "program": "VASP 6.6.1", "values": {"volume": 10.97, "a": 4.607, "b": 5.736, "c": 4.981, "β": 89.92}, "minus_measured": {"volume": 0.32, "a": 0.008, "b": 0.075, "c": 0.074, "β": -0.11}, "volume_above_measured_percent": 3.0, "magnetic_order": "antiferromagnetic"}, {"method": "vdW-DF-cx", "program": "VASP 6.6.1", "values": {"volume": 10.45, "a": 4.535, "b": 5.638, "c": 4.903, "β": 89.82}, "minus_measured": {"volume": -0.2, "a": -0.064, "b": -0.023, "c": -0.004, "β": -0.21}, "volume_above_measured_percent": -1.9, "magnetic_order": "antiferromagnetic"}, {"method": "vdW-DF2", "program": "VASP 6.6.1", "values": {"volume": 11.5, "a": 4.688, "b": 5.83, "c": 5.05, "β": 90.1}, "minus_measured": {"volume": 0.85, "a": 0.089, "b": 0.169, "c": 0.143, "β": 0.07}, "volume_above_measured_percent": 8.0, "magnetic_order": "antiferromagnetic"}, {"method": "vdW-DF3-opt2", "program": "VASP 6.6.1", "values": {"volume": 10.55, "a": 4.548, "b": 5.657, "c": 4.92, "β": 89.88}, "minus_measured": {"volume": -0.1, "a": -0.051, "b": -0.004, "c": 0.013, "β": -0.15}, "volume_above_measured_percent": -0.9, "magnetic_order": "antiferromagnetic"}], "meta-GGAs": [{"method": "LAK", "program": "VASP 6.6.1", "values": {"volume": 10.92, "a": 4.629, "b": 5.726, "c": 4.945, "β": 89.93}, "minus_measured": {"volume": 0.27, "a": 0.03, "b": 0.065, "c": 0.038, "β": -0.1}, "volume_above_measured_percent": 2.6, "magnetic_order": "antiferromagnetic"}, {"method": "MS2", "program": "VASP 6.6.1", "values": {"volume": 10.55, "a": 4.576, "b": 5.65, "c": 4.895, "β": 89.93}, "minus_measured": {"volume": -0.1, "a": -0.023, "b": -0.011, "c": -0.012, "β": -0.1}, "volume_above_measured_percent": -0.9, "magnetic_order": "antiferromagnetic"}, {"method": "revTPSS", "program": "VASP 6.6.1", "values": {"volume": 10.59, "a": 4.579, "b": 5.657, "c": 4.906, "β": 89.78}, "minus_measured": {"volume": -0.06, "a": -0.02, "b": -0.004, "c": -0.001, "β": -0.25}, "volume_above_measured_percent": -0.5, "magnetic_order": "antiferromagnetic"}, {"method": "r²SCAN", "program": "our DFT code", "values": {"volume": 10.6, "a": 4.583, "b": 5.661, "c": 4.903, "β": 89.84}, "minus_measured": {"volume": -0.05, "a": -0.016, "b": 0.0, "c": -0.004, "β": -0.19}, "volume_above_measured_percent": -0.4, "magnetic_order": "antiferromagnetic", "vCPU_hours": 2.0, "longest_run": "Our DFT code, r²SCAN single point with band energies (24 atoms, 150 k-points, bands at 93 k-points, spin-polarised): 2.4 min on 16 vCPUs (Intel Xeon)"}, {"method": "r²SCAN", "program": "VASP 6.6.1", "values": {"volume": 10.62, "a": 4.587, "b": 5.663, "c": 4.907, "β": 89.87}, "minus_measured": {"volume": -0.03, "a": -0.012, "b": 0.002, "c": 0.0, "β": -0.16}, "volume_above_measured_percent": -0.2, "magnetic_order": "antiferromagnetic"}, {"method": "r²SCAN", "program": "ABINIT 10.8.3", "values": {"volume": 10.61, "a": 4.581, "b": 5.665, "c": 4.905, "β": 89.84}, "minus_measured": {"volume": -0.04, "a": -0.018, "b": 0.004, "c": -0.002, "β": -0.19}, "volume_above_measured_percent": -0.4, "magnetic_order": "antiferromagnetic"}, {"method": "r²SCAN+D3", "program": "our DFT code", "values": {"volume": 10.51, "a": 4.568, "b": 5.645, "c": 4.891, "β": 89.77}, "minus_measured": {"volume": -0.14, "a": -0.031, "b": -0.016, "c": -0.016, "β": -0.26}, "volume_above_measured_percent": -1.3, "magnetic_order": "antiferromagnetic", "vCPU_hours": 1.9, "longest_run": "Our DFT code, r²SCAN+D3 relaxation (12 atoms, 72 k-points, spin-polarised, 8 steps): 1.8 min on 16 vCPUs (Intel Xeon)"}, {"method": "r²SCAN+D4", "program": "our DFT code", "values": {"volume": 10.52, "a": 4.57, "b": 5.647, "c": 4.893, "β": 89.77}, "minus_measured": {"volume": -0.13, "a": -0.029, "b": -0.014, "c": -0.014, "β": -0.26}, "volume_above_measured_percent": -1.2, "magnetic_order": "antiferromagnetic", "vCPU_hours": 2.0, "longest_run": "Our DFT code, r²SCAN+D4 single point with band energies (24 atoms, 150 k-points, bands at 37 k-points, spin-polarised): 2.0 min on 16 vCPUs (Intel Xeon)"}, {"method": "r²SCAN+rVV10", "program": "our DFT code", "values": {"volume": 10.49, "a": 4.562, "b": 5.642, "c": 4.889, "β": 89.73}, "minus_measured": {"volume": -0.16, "a": -0.037, "b": -0.019, "c": -0.018, "β": -0.3}, "volume_above_measured_percent": -1.5, "magnetic_order": "antiferromagnetic", "vCPU_hours": 2.1, "longest_run": "Our DFT code, r²SCAN+rVV10 relaxation (12 atoms, 72 k-points, spin-polarised, 8 steps): 2.2 min on 16 vCPUs (Intel Xeon)"}], "functionals with a Hubbard U": [{"method": "PBE+U", "program": "our DFT code", "values": {"volume": 11.19, "a": 4.685, "b": 5.751, "c": 4.985, "β": 90.28}, "minus_measured": {"volume": 0.54, "a": 0.086, "b": 0.09, "c": 0.078, "β": 0.25}, "volume_above_measured_percent": 5.1, "magnetic_order": "antiferromagnetic", "vCPU_hours": 1.3, "longest_run": "Our DFT code, PBE+U single point (12 atoms, 300 k-points, spin-polarised): 2.7 min on 4 vCPUs (Intel Xeon)"}, {"method": "r²SCAN+U", "program": "our DFT code", "values": {"volume": 10.72, "a": 4.611, "b": 5.674, "c": 4.918, "β": 89.97}, "minus_measured": {"volume": 0.07, "a": 0.012, "b": 0.013, "c": 0.011, "β": -0.06}, "volume_above_measured_percent": 0.7, "magnetic_order": "antiferromagnetic", "vCPU_hours": 2.6, "longest_run": "Our DFT code, r²SCAN+U relaxation (12 atoms, 72 k-points, spin-polarised, 8 steps): 2.9 min on 16 vCPUs (Intel Xeon)"}], "hybrid functionals": [{"method": "B3LYP", "program": "our DFT code", "values": {"volume": 10.99, "a": 4.646, "b": 5.733, "c": 4.952, "β": 90.07}, "minus_measured": {"volume": 0.34, "a": 0.047, "b": 0.072, "c": 0.045, "β": 0.04}, "volume_above_measured_percent": 3.3, "magnetic_order": "antiferromagnetic", "vCPU_hours": 17, "longest_run": "Our DFT code, B3LYP relaxation (24 atoms, 24 k-points, spin-polarised, 7 steps): 27 min on 16 vCPUs (AMD EPYC)"}, {"method": "HSE06", "program": "our DFT code", "values": {"volume": 10.69, "a": 4.612, "b": 5.673, "c": 4.902, "β": 90}, "minus_measured": {"volume": 0.04, "a": 0.013, "b": 0.012, "c": -0.005, "β": -0.03}, "volume_above_measured_percent": 0.4, "magnetic_order": "antiferromagnetic", "vCPU_hours": 18, "longest_run": "Our DFT code, HSE06 relaxation (24 atoms, 24 k-points, spin-polarised, 7 steps): 27 min on 16 vCPUs (AMD EPYC)"}, {"method": "HSE06+D3", "program": "our DFT code", "caution": "Some of these results are doubtful; see the notes after them.", "values": {"volume": 10.47, "a": 4.575, "b": 5.635, "c": 4.875, "β": 89.86}, "minus_measured": {"volume": -0.18, "a": -0.024, "b": -0.026, "c": -0.032, "β": -0.17}, "volume_above_measured_percent": -1.6, "magnetic_order": "antiferromagnetic", "vCPU_hours": 16, "longest_run": "Our DFT code, HSE06+D3 relaxation (24 atoms, 24 k-points, spin-polarised, 6 steps): 25 min on 16 vCPUs (AMD EPYC)", "notes_on_the_results": {"notes": ["D3's coefficients change steeply with this crystal's size, which may have given it a false cell, energy, modulus or magnetic order."]}}, {"method": "HSEsol", "program": "our DFT code", "values": {"volume": 10.37, "a": 4.56, "b": 5.615, "c": 4.861, "β": 89.86}, "minus_measured": {"volume": -0.28, "a": -0.039, "b": -0.046, "c": -0.046, "β": -0.17}, "volume_above_measured_percent": -2.6, "magnetic_order": "antiferromagnetic", "vCPU_hours": 15, "longest_run": "Our DFT code, HSEsol relaxation (24 atoms, 24 k-points, spin-polarised, 5 steps): 24 min on 16 vCPUs (Intel Xeon)"}, {"method": "PBE0", "program": "our DFT code", "values": {"volume": 10.68, "a": 4.611, "b": 5.673, "c": 4.901, "β": 89.97}, "minus_measured": {"volume": 0.03, "a": 0.012, "b": 0.012, "c": -0.006, "β": -0.06}, "volume_above_measured_percent": 0.3, "magnetic_order": "antiferromagnetic", "vCPU_hours": 22, "longest_run": "Our DFT code, PBE0 relaxation (24 atoms, 24 k-points, spin-polarised, 7 steps): 30 min on 16 vCPUs (AMD EPYC)"}, {"method": "r²SCAN0", "program": "our DFT code", "values": {"volume": 10.53, "a": 4.592, "b": 5.643, "c": 4.878, "β": 89.91}, "minus_measured": {"volume": -0.12, "a": -0.007, "b": -0.018, "c": -0.029, "β": -0.12}, "volume_above_measured_percent": -1.1, "magnetic_order": "antiferromagnetic", "vCPU_hours": 19, "longest_run": "Our DFT code, r²SCAN0 relaxation (12 atoms, 48 k-points, spin-polarised, 9 steps): 19 min on 16 vCPUs (Intel Xeon)"}, {"method": "r²SCANh", "program": "our DFT code", "values": {"volume": 10.57, "a": 4.588, "b": 5.654, "c": 4.892, "β": 89.87}, "minus_measured": {"volume": -0.08, "a": -0.011, "b": -0.007, "c": -0.015, "β": -0.16}, "volume_above_measured_percent": -0.7, "magnetic_order": "antiferromagnetic", "vCPU_hours": 17, "longest_run": "Our DFT code, r²SCANh relaxation (24 atoms, 24 k-points, spin-polarised, 5 steps): 22 min on 16 vCPUs (Intel Xeon)"}]}, "without_a_value": [{"methods": ["SCAN in VASP"], "why": "Our set-up doesn't run it."}, {"methods": ["r²SCAN-L in VASP"], "why": "Our set-up doesn't run it."}, {"methods": ["OFR2 in VASP"], "why": "Our set-up doesn't run it."}]}